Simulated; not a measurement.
{"formula": "TiO2", "space_group": "I4_1/amd", "property": "permittivity and refractive index", "units": {}, "notes": ["A static permittivity can change greatly with temperature where a phonon is soft.", "An index that is measured with visible or near-infrared light lies above its long-wavelength limit, and the more so the nearer the light is to the gap.", "The starting structure is a measured one from the Crystallography Open Database, with 6 atoms in the primitive cell.", "A method without structure_from relaxed the crystal itself. Its time sums all of its runs on this crystal, with any search of magnetic orders. A method with structure_from starts from that ground state, whose runs its time leaves out, and so does one with relaxed_again_from, which then relaxes the crystal by its own method. Runs on elements and free atoms, which many crystals share, are mostly left out too. Machines differ, so like runs' times can differ severalfold. K-points are counted before symmetry."], "caution": "Some of these results are doubtful; see the notes after them.", "measured": [{"quantity": "static permittivity along c", "value": 22.7, "conditions": "along c", "source": "quoted by Arrigoni and Madsen, arXiv:1912.07260, 2019"}, {"quantity": "static permittivity in the basal plane", "value": 45.1, "conditions": "in the basal plane", "source": "quoted by Arrigoni and Madsen, arXiv:1912.07260, 2019"}, {"quantity": "electronic permittivity along c", "value": 5.41, "conditions": "along c", "source": "quoted by Arrigoni and Madsen, arXiv:1912.07260, 2019"}, {"quantity": "electronic permittivity in the basal plane", "value": 5.82, "conditions": "in the basal plane", "source": "quoted by Arrigoni and Madsen, arXiv:1912.07260, 2019"}, {"quantity": "refractive index along c", "value": 2.49, "conditions": "for visible light polarised along c", "source": "quoted by Fleischer et al., U.S. Geological Survey Bulletin 1627, 1984"}, {"quantity": "refractive index in the basal plane", "value": 2.56, "conditions": "for visible light polarised in the basal plane", "source": "quoted by Fleischer et al., U.S. Geological Survey Bulletin 1627, 1984"}], "calculated": {"the local density approximation": [{"method": "LDA", "program": "our DFT code", "structure_from": "LDA", "calculation": "the dielectric response", "qualified_as": {"refractive index along c": "of the electrons alone, at long wavelengths; not at the measured wavelength", "refractive index in the basal plane": "of the electrons alone, at long wavelengths; not at the measured wavelength"}, "caution": "Some of these results are doubtful; see the notes after them.", "values": {"static permittivity along c": 27.5, "static permittivity in the basal plane": 53.5, "electronic permittivity along c": 6.27, "electronic permittivity in the basal plane": 6.87, "refractive index along c": 2.5, "refractive index in the basal plane": 2.62}, "minus_measured": {"static permittivity along c": 4.8, "static permittivity in the basal plane": 8.4, "electronic permittivity along c": 0.86, "electronic permittivity in the basal plane": 1.05}, "vCPU_hours": 0.012, "longest_run": "Our DFT code, LDA DFPT Γ-point phonons, permittivity and Born charges with their ground state (6 atoms, 200 k-points, further k-points of its own for the field's response): 11 s on 4 vCPUs (AMD EPYC)"}], "GGAs": [{"method": "BLYP", "program": "our DFT code", "structure_from": "BLYP", "calculation": "the dielectric response", "qualified_as": {"refractive index along c": "of the electrons alone, at long wavelengths; not at the measured wavelength", "refractive index in the basal plane": "of the electrons alone, at long wavelengths; not at the measured wavelength"}, "values": {"static permittivity along c": 36.5, "static permittivity in the basal plane": 91.0, "electronic permittivity along c": 6.37, "electronic permittivity in the basal plane": 6.87, "refractive index along c": 2.52, "refractive index in the basal plane": 2.62}, "minus_measured": {"static permittivity along c": 13.8, "static permittivity in the basal plane": 45.9, "electronic permittivity along c": 0.96, "electronic permittivity in the basal plane": 1.05}, "vCPU_hours": 0.05, "longest_run": "Our DFT code, BLYP DFPT Γ-point phonons, permittivity and Born charges with their ground state (6 atoms, 200 k-points, further k-points of its own for the field's response): 13 s on 4 vCPUs (AMD EPYC)"}, {"method": "PBE", "program": "our DFT code", "structure_from": "PBE", "calculation": "the dielectric response", "qualified_as": {"refractive index along c": "of the electrons alone, at long wavelengths; not at the measured wavelength", "refractive index in the basal plane": "of the electrons alone, at long wavelengths; not at the measured wavelength"}, "values": {"static permittivity along c": 33.0, "static permittivity in the basal plane": 79.1, "electronic permittivity along c": 6.3, "electronic permittivity in the basal plane": 6.84, "refractive index along c": 2.51, "refractive index in the basal plane": 2.62}, "minus_measured": {"static permittivity along c": 10.3, "static permittivity in the basal plane": 34.0, "electronic permittivity along c": 0.89, "electronic permittivity in the basal plane": 1.02}, "vCPU_hours": 0.088, "longest_run": "Our DFT code, PBE DFPT Γ-point phonons, permittivity and Born charges with their ground state (6 atoms, 200 k-points, 480-point k-mesh for the field's response in a reduced basis): 79 s on 4 vCPUs (AMD EPYC)"}, {"method": "PBEsol", "program": "our DFT code", "structure_from": "PBEsol", "calculation": "the dielectric response", "qualified_as": {"refractive index along c": "of the electrons alone, at long wavelengths; not at the measured wavelength", "refractive index in the basal plane": "of the electrons alone, at long wavelengths; not at the measured wavelength"}, "caution": "Some of these results are doubtful; see the notes after them.", "values": {"static permittivity along c": 29.3, "static permittivity in the basal plane": 61.8, "electronic permittivity along c": 6.28, "electronic permittivity in the basal plane": 6.85, "refractive index along c": 2.51, "refractive index in the basal plane": 2.62}, "minus_measured": {"static permittivity along c": 6.6, "static permittivity in the basal plane": 16.7, "electronic permittivity along c": 0.87, "electronic permittivity in the basal plane": 1.03}, "vCPU_hours": 0.012, "longest_run": "Our DFT code, PBEsol DFPT Γ-point phonons, permittivity and Born charges with their ground state (6 atoms, 200 k-points, further k-points of its own for the field's response): 11 s on 4 vCPUs (AMD EPYC)"}, {"method": "revPBE", "program": "our DFT code", "structure_from": "revPBE", "calculation": "the dielectric response", "qualified_as": {"refractive index along c": "of the electrons alone, at long wavelengths; not at the measured wavelength", "refractive index in the basal plane": "of the electrons alone, at long wavelengths; not at the measured wavelength"}, "values": {"static permittivity along c": 35.5, "static permittivity in the basal plane": 101, "electronic permittivity along c": 6.31, "electronic permittivity in the basal plane": 6.83, "refractive index along c": 2.51, "refractive index in the basal plane": 2.61}, "minus_measured": {"static permittivity along c": 12.8, "static permittivity in the basal plane": 56, "electronic permittivity along c": 0.9, "electronic permittivity in the basal plane": 1.01}, "vCPU_hours": 0.049, "longest_run": "Our DFT code, revPBE DFPT Γ-point phonons, permittivity and Born charges with their ground state (6 atoms, 200 k-points, further k-points of its own for the field's response): 12 s on 4 vCPUs (AMD EPYC)"}, {"method": "RPBE", "program": "our DFT code", "structure_from": "RPBE", "calculation": "the dielectric response", "qualified_as": {"refractive index along c": "of the electrons alone, at long wavelengths; not at the measured wavelength", "refractive index in the basal plane": "of the electrons alone, at long wavelengths; not at the measured wavelength"}, "values": {"static permittivity along c": 36.5, "static permittivity in the basal plane": 113, "electronic permittivity along c": 6.31, "electronic permittivity in the basal plane": 6.83, "refractive index along c": 2.51, "refractive index in the basal plane": 2.61}, "minus_measured": {"static permittivity along c": 13.8, "static permittivity in the basal plane": 68, "electronic permittivity along c": 0.9, "electronic permittivity in the basal plane": 1.01}, "vCPU_hours": 0.053, "longest_run": "Our DFT code, RPBE DFPT Γ-point phonons, permittivity and Born charges with their ground state (6 atoms, 200 k-points, further k-points of its own for the field's response): 12 s on 4 vCPUs (AMD EPYC)"}], "GGAs with dispersion forces": [{"method": "PBE+D3", "program": "our DFT code", "structure_from": "PBE+D3", "calculation": "the dielectric response", "qualified_as": {"refractive index along c": "of the electrons alone, at long wavelengths; not at the measured wavelength", "refractive index in the basal plane": "of the electrons alone, at long wavelengths; not at the measured wavelength"}, "values": {"static permittivity along c": 31.0, "static permittivity in the basal plane": 68.5, "electronic permittivity along c": 6.25, "electronic permittivity in the basal plane": 6.84, "refractive index along c": 2.5, "refractive index in the basal plane": 2.61}, "minus_measured": {"static permittivity along c": 8.3, "static permittivity in the basal plane": 23.4, "electronic permittivity along c": 0.84, "electronic permittivity in the basal plane": 1.02}, "vCPU_hours": 0.084, "longest_run": "Our DFT code, PBE+D3 DFPT Γ-point phonons, permittivity and Born charges with their ground state (6 atoms, 200 k-points, 480-point k-mesh for the field's response in a reduced basis): 76 s on 4 vCPUs (AMD EPYC)"}, {"method": "revPBE+D3", "program": "our DFT code", "structure_from": "revPBE+D3", "calculation": "the dielectric response", "qualified_as": {"refractive index along c": "of the electrons alone, at long wavelengths; not at the measured wavelength", "refractive index in the basal plane": "of the electrons alone, at long wavelengths; not at the measured wavelength"}, "caution": "Some of these results are doubtful; see the notes after them.", "values": {"static permittivity along c": 31.2, "static permittivity in the basal plane": 72.0, "electronic permittivity along c": 6.22, "electronic permittivity in the basal plane": 6.83, "refractive index along c": 2.49, "refractive index in the basal plane": 2.61}, "minus_measured": {"static permittivity along c": 8.5, "static permittivity in the basal plane": 26.9, "electronic permittivity along c": 0.81, "electronic permittivity in the basal plane": 1.01}, "vCPU_hours": 0.012, "longest_run": "Our DFT code, revPBE+D3 DFPT Γ-point phonons, permittivity and Born charges with their ground state (6 atoms, 200 k-points, further k-points of its own for the field's response): 11 s on 4 vCPUs (AMD EPYC)"}], "meta-GGAs": [{"method": "r²SCAN", "program": "our DFT code", "structure_from": "r²SCAN", "calculation": "the dielectric response", "qualified_as": {"refractive index along c": "of the electrons alone, at long wavelengths; not at the measured wavelength", "refractive index in the basal plane": "of the electrons alone, at long wavelengths; not at the measured wavelength"}, "values": {"static permittivity along c": 27.0, "static permittivity in the basal plane": 57.0, "electronic permittivity along c": 5.72, "electronic permittivity in the basal plane": 6.16, "refractive index along c": 2.39, "refractive index in the basal plane": 2.48}, "minus_measured": {"static permittivity along c": 4.3, "static permittivity in the basal plane": 11.9, "electronic permittivity along c": 0.31, "electronic permittivity in the basal plane": 0.34}, "vCPU_hours": 0.026, "longest_run": "Our DFT code, r²SCAN DFPT Γ-point phonons, permittivity and Born charges with their ground state (6 atoms, 200 k-points, further k-points of its own for the field's response): 23 s on 4 vCPUs (Intel Xeon)"}, {"method": "r²SCAN", "program": "VASP 6.6.1", "structure_from": "r²SCAN", "calculation": "the dielectric response", "qualified_as": {"refractive index along c": "of the electrons alone, at long wavelengths; not at the measured wavelength", "refractive index in the basal plane": "of the electrons alone, at long wavelengths; not at the measured wavelength"}, "notes": ["VASP calculated the response to a field from finite fields, and the vibrations at Γ from displacements in r²SCAN, for the crystal as our DFT code relaxed it."], "values": {"static permittivity along c": 27.3, "static permittivity in the basal plane": 58.4, "electronic permittivity along c": 5.72, "electronic permittivity in the basal plane": 6.13, "refractive index along c": 2.39, "refractive index in the basal plane": 2.48}, "minus_measured": {"static permittivity along c": 4.6, "static permittivity in the basal plane": 13.3, "electronic permittivity along c": 0.31, "electronic permittivity in the basal plane": 0.31}}, {"method": "r²SCAN", "program": "our DFT code", "structure_from": "r²SCAN+rVV10", "calculation": "the dielectric response", "qualified_as": {"refractive index along c": "of the electrons alone, at long wavelengths; not at the measured wavelength", "refractive index in the basal plane": "of the electrons alone, at long wavelengths; not at the measured wavelength"}, "values": {"electronic permittivity along c": 5.71, "electronic permittivity in the basal plane": 6.16, "refractive index along c": 2.39, "refractive index in the basal plane": 2.48}, "minus_measured": {"electronic permittivity along c": 0.3, "electronic permittivity in the basal plane": 0.34}, "vCPU_hours": 0.042, "longest_run": "Our DFT code, r²SCAN+rVV10 finite-difference Γ-point phonons with their ground state (6 atoms, 200 k-points): 8 s on 16 vCPUs (AMD EPYC)", "time_is_shared_with": ["r²SCAN+rVV10"]}, {"method": "r²SCAN", "program": "our DFT code", "structure_from": "r²SCAN+D4", "calculation": "the dielectric response", "qualified_as": {"refractive index along c": "of the electrons alone, at long wavelengths; not at the measured wavelength", "refractive index in the basal plane": "of the electrons alone, at long wavelengths; not at the measured wavelength"}, "values": {"electronic permittivity along c": 5.71, "electronic permittivity in the basal plane": 6.15, "refractive index along c": 2.39, "refractive index in the basal plane": 2.48}, "minus_measured": {"electronic permittivity along c": 0.3, "electronic permittivity in the basal plane": 0.33}, "vCPU_hours": 0.024, "longest_run": "Our DFT code, r²SCAN+D4 finite-difference Γ-point phonons with their ground state (6 atoms, 200 k-points): 16 s on 4 vCPUs (AMD EPYC)", "time_is_shared_with": ["r²SCAN+D4"]}, {"method": "r²SCAN+D3", "program": "our DFT code", "structure_from": "r²SCAN+D3", "calculation": "the dielectric response", "qualified_as": {"refractive index along c": "of the electrons alone, at long wavelengths; not at the measured wavelength", "refractive index in the basal plane": "of the electrons alone, at long wavelengths; not at the measured wavelength"}, "caution": "Some of these results are doubtful; see the notes after them.", "values": {"static permittivity along c": 26.4, "static permittivity in the basal plane": 54.3, "electronic permittivity along c": 5.71, "electronic permittivity in the basal plane": 6.15, "refractive index along c": 2.39, "refractive index in the basal plane": 2.48}, "minus_measured": {"static permittivity along c": 3.7, "static permittivity in the basal plane": 9.2, "electronic permittivity along c": 0.3, "electronic permittivity in the basal plane": 0.33}, "vCPU_hours": 0.016, "longest_run": "Our DFT code, r²SCAN+D3 DFPT Γ-point phonons, permittivity and Born charges with their ground state (6 atoms, 200 k-points, further k-points of its own for the field's response): 14 s on 4 vCPUs (AMD EPYC)"}, {"method": "r²SCAN+D4", "program": "our DFT code", "structure_from": "r²SCAN+D4", "calculation": "the dielectric response", "values": {"static permittivity along c": 26.5, "static permittivity in the basal plane": 54.4}, "minus_measured": {"static permittivity along c": 3.8, "static permittivity in the basal plane": 9.3}, "vCPU_hours": 0.024, "longest_run": "Our DFT code, r²SCAN+D4 finite-difference Γ-point phonons with their ground state (6 atoms, 200 k-points): 16 s on 4 vCPUs (AMD EPYC)", "time_is_shared_with": ["r²SCAN"]}, {"method": "r²SCAN+rVV10", "program": "our DFT code", "structure_from": "r²SCAN+rVV10", "calculation": "the dielectric response", "values": {"static permittivity along c": 26.4, "static permittivity in the basal plane": 53.9}, "minus_measured": {"static permittivity along c": 3.7, "static permittivity in the basal plane": 8.8}, "vCPU_hours": 0.042, "longest_run": "Our DFT code, r²SCAN+rVV10 finite-difference Γ-point phonons with their ground state (6 atoms, 200 k-points): 8 s on 16 vCPUs (AMD EPYC)", "time_is_shared_with": ["r²SCAN"]}], "hybrid functionals": [{"method": "B3LYP", "program": "our DFT code", "structure_from": "B3LYP", "calculation": "the dielectric response", "qualified_as": {"refractive index along c": "of the electrons alone, at long wavelengths; not at the measured wavelength", "refractive index in the basal plane": "of the electrons alone, at long wavelengths; not at the measured wavelength"}, "values": {"static permittivity along c": 27.3, "static permittivity in the basal plane": 62.9, "electronic permittivity along c": 5.28, "electronic permittivity in the basal plane": 5.54, "refractive index along c": 2.3, "refractive index in the basal plane": 2.35}, "minus_measured": {"static permittivity along c": 4.6, "static permittivity in the basal plane": 17.8, "electronic permittivity along c": -0.13, "electronic permittivity in the basal plane": -0.28}, "vCPU_hours": 2.1, "longest_run": "Our DFT code, B3LYP DFPT Γ-point phonons with their ground state (6 atoms, 243 k-points): 7.2 min on 16 vCPUs (Intel Xeon)"}, {"method": "HSE06", "program": "our DFT code", "structure_from": "HSE06", "calculation": "the dielectric response", "qualified_as": {"refractive index along c": "of the electrons alone, at long wavelengths; not at the measured wavelength", "refractive index in the basal plane": "of the electrons alone, at long wavelengths; not at the measured wavelength"}, "values": {"static permittivity along c": 24.0, "static permittivity in the basal plane": 51.3, "electronic permittivity along c": 5.1, "electronic permittivity in the basal plane": 5.38, "refractive index along c": 2.26, "refractive index in the basal plane": 2.32}, "minus_measured": {"static permittivity along c": 1.3, "static permittivity in the basal plane": 6.2, "electronic permittivity along c": -0.31, "electronic permittivity in the basal plane": -0.44}, "vCPU_hours": 2.7, "longest_run": "Our DFT code, HSE06 DFPT permittivity and Born charges with their ground state (6 atoms, 75 k-points, 144-point k-mesh for the field's response in a reduced basis, 4×4×4 k-mesh for the exact exchange in that response): 7.3 min on 16 vCPUs (AMD EPYC)"}, {"method": "HSE06+D3", "program": "our DFT code", "structure_from": "HSE06+D3", "calculation": "the dielectric response", "qualified_as": {"refractive index along c": "of the electrons alone, at long wavelengths; not at the measured wavelength", "refractive index in the basal plane": "of the electrons alone, at long wavelengths; not at the measured wavelength"}, "values": {"static permittivity along c": 22.8, "static permittivity in the basal plane": 44.9, "electronic permittivity along c": 5.08, "electronic permittivity in the basal plane": 5.38, "refractive index along c": 2.25, "refractive index in the basal plane": 2.32}, "minus_measured": {"static permittivity along c": 0.1, "static permittivity in the basal plane": -0.2, "electronic permittivity along c": -0.33, "electronic permittivity in the basal plane": -0.44}, "vCPU_hours": 3.4, "longest_run": "Our DFT code, HSE06 DFPT permittivity and Born charges with their ground state (6 atoms, 75 k-points, 144-point k-mesh for the field's response in a reduced basis, 4×4×4 k-mesh for the exact exchange in that response): 12 min on 16 vCPUs (Intel Xeon)"}, {"method": "HSEsol", "program": "our DFT code", "structure_from": "HSEsol", "calculation": "the dielectric response", "qualified_as": {"refractive index along c": "of the electrons alone, at long wavelengths; not at the measured wavelength", "refractive index in the basal plane": "of the electrons alone, at long wavelengths; not at the measured wavelength"}, "values": {"static permittivity along c": 22.7, "static permittivity in the basal plane": 44.7, "electronic permittivity along c": 5.12, "electronic permittivity in the basal plane": 5.41, "refractive index along c": 2.26, "refractive index in the basal plane": 2.33}, "minus_measured": {"static permittivity along c": 0.0, "static permittivity in the basal plane": -0.4, "electronic permittivity along c": -0.29, "electronic permittivity in the basal plane": -0.41}, "vCPU_hours": 4.0, "longest_run": "Our DFT code, HSEsol DFPT permittivity and Born charges with their ground state (6 atoms, 75 k-points, 144-point k-mesh for the field's response in a reduced basis, 4×4×4 k-mesh for the exact exchange in that response): 12 min on 16 vCPUs (Intel Xeon)"}, {"method": "PBE0", "program": "our DFT code", "structure_from": "PBE0", "calculation": "the dielectric response", "qualified_as": {"refractive index along c": "of the electrons alone, at long wavelengths; not at the measured wavelength", "refractive index in the basal plane": "of the electrons alone, at long wavelengths; not at the measured wavelength"}, "values": {"static permittivity along c": 24.0, "static permittivity in the basal plane": 51.6, "electronic permittivity along c": 5.07, "electronic permittivity in the basal plane": 5.31, "refractive index along c": 2.25, "refractive index in the basal plane": 2.3}, "minus_measured": {"static permittivity along c": 1.3, "static permittivity in the basal plane": 6.5, "electronic permittivity along c": -0.34, "electronic permittivity in the basal plane": -0.51}, "vCPU_hours": 1.9, "longest_run": "Our DFT code, PBE0 DFPT Γ-point phonons with their ground state (6 atoms, 243 k-points): 6.3 min on 16 vCPUs (AMD EPYC)"}, {"method": "r²SCAN0", "program": "our DFT code", "structure_from": "r²SCAN0", "calculation": "the dielectric response", "qualified_as": {"refractive index along c": "of the electrons alone, at long wavelengths; not at the measured wavelength", "refractive index in the basal plane": "of the electrons alone, at long wavelengths; not at the measured wavelength"}, "values": {"static permittivity along c": 21.9, "static permittivity in the basal plane": 43.6, "electronic permittivity along c": 4.83, "electronic permittivity in the basal plane": 5.05, "refractive index along c": 2.2, "refractive index in the basal plane": 2.25}, "minus_measured": {"static permittivity along c": -0.8, "static permittivity in the basal plane": -1.5, "electronic permittivity along c": -0.58, "electronic permittivity in the basal plane": -0.77}, "vCPU_hours": 1.3, "longest_run": "Our DFT code, r²SCAN0 DFPT Γ-point phonons with their ground state (6 atoms, 243 k-points): 4.2 min on 16 vCPUs (Intel Xeon)"}, {"method": "r²SCANh", "program": "our DFT code", "structure_from": "r²SCANh", "calculation": "the dielectric response", "qualified_as": {"refractive index along c": "of the electrons alone, at long wavelengths; not at the measured wavelength", "refractive index in the basal plane": "of the electrons alone, at long wavelengths; not at the measured wavelength"}, "values": {"static permittivity along c": 24.8, "static permittivity in the basal plane": 51.7, "electronic permittivity along c": 5.31, "electronic permittivity in the basal plane": 5.61, "refractive index along c": 2.3, "refractive index in the basal plane": 2.37}, "minus_measured": {"static permittivity along c": 2.1, "static permittivity in the basal plane": 6.6, "electronic permittivity along c": -0.1, "electronic permittivity in the basal plane": -0.21}, "vCPU_hours": 1.8, "longest_run": "Our DFT code, r²SCANh DFPT Γ-point phonons with their ground state (6 atoms, 243 k-points): 6.1 min on 16 vCPUs (AMD EPYC)"}]}, "notes_on_the_results": {"notes_on_several_methods": [{"methods": ["LDA", "PBEsol", "revPBE+D3", "r²SCAN in our DFT code, on the structure from r²SCAN", "r²SCAN+D3"], "note": "The k-mesh may be coarse for the vibrations. It wasn't refined further, since a small error in their forces would change the static permittivity by under 4%."}]}}